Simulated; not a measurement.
{"formula": "Tb", "space_group": "P6_3/mmc", "property": "heat capacity and entropy", "units": {"heat capacity": "J/(K·mol of atoms)", "standard entropy": "J/(K·mol of atoms)"}, "notes": ["A measured heat capacity is at constant pressure, and so tends to lie above one at constant volume. It also includes any share of the spins and of the conduction electrons.", "A measured entropy includes any share of the spins and of the conduction electrons, and what expansion adds, which a value at a fixed volume leaves out.", "The starting structure is a measured one from the Crystallography Open Database, with 2 atoms in the primitive cell.", "Our PAW files hold the 4f electrons of Tb in the core, as those of a trivalent ion, so its 4f moments and levels are left out unless a method treats that shell by name.", "Each ground state has the lowest of a few collinear magnetic orders, which needn't be the real crystal's.", "A method without structure_from relaxed the crystal itself. Its time sums all of its runs on this crystal, with any search of magnetic orders. A method with structure_from starts from that ground state, whose runs its time leaves out, and so does one with relaxed_again_from, which then relaxes the crystal by its own method. Runs on elements and free atoms, which many crystals share, are mostly left out too. Machines differ, so like runs' times can differ severalfold. K-points are counted before symmetry."], "measured": [{"quantity": "heat capacity", "value": 28.9, "conditions": "at 298 K", "source": "quoted by the CRC Handbook of Chemistry and Physics, 2000"}, {"quantity": "standard entropy", "value": 73.2, "conditions": "at 298 K", "source": "quoted by the CRC Handbook of Chemistry and Physics, 2000"}], "calculated": {"learned potentials": [{"method": "PET-OMat, quasi-harmonic to first order, at constant pressure, on a structure that the potential relaxed and DFT didn't, at 300 K", "program": "the learned potential PET-OMat", "relaxed_again_from": "r²SCAN", "calculation": "quasi-harmonic phonons in a learned potential", "values": {"heat capacity": 24.8}, "minus_measured": {"heat capacity": -4.1}, "vCPU_hours": 0.041, "longest_run": "The learned potential PET-OMat, relaxation, and quasi-harmonic phonons in supercells (2-atom unit cell): 23 s on 4 vCPUs (Intel Xeon)"}], "GGAs": [{"method": "PBEsol, quasi-harmonic to first order, at constant pressure, with the electrons' part, if any, at 300 K, on the crystal relaxed again in that", "program": "The DFT code; the learned potential PET-OMat", "relaxed_again_from": "r²SCAN", "calculation": "quasi-harmonic phonons", "notes": ["Learned potentials only chose its wavevectors and screened its stability."], "values": {"heat capacity": 25.9}, "minus_measured": {"heat capacity": -3.0}, "vCPU_hours": 2.2, "longest_run": "PBEsol single point (12 atoms, 100 k-points): 50 s on 4 vCPUs (Intel Xeon)"}]}, "without_a_value": [{"methods": ["quasi-harmonic phonons (functional: r2SCAN), on r²SCAN"], "why": "It ran, and gave no value of this that we count. Its report says: The expansion isn't settled, since in at least one of its runs a moment ended 0.3 μB from its value in the relaxed crystal, because either the moments are delicate or that run settled in another magnetic state."}, {"methods": ["quasi-harmonic phonons in a learned potential (potential: PET-MAD), on r²SCAN"]}, {"methods": ["quasi-harmonic phonons in a learned potential (potential: PET-OMAD), on r²SCAN"]}]}